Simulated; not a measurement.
{"formula": "Li2WO4", "space_group": "R-3", "property": "cell", "units": {"volume": "Å³ per atom", "a": "Å", "c": "Å"}, "notes": ["The measured volume is a single paper's, mostly at room temperature, and other papers' can differ from it by 1 or 2%.", "A calculated cell leaves out zero-point and thermal expansion, unless its method names them.", "The starting structure is a measured one from the Crystallography Open Database, with 42 atoms in the primitive cell.", "The ground states with a U are in PBE+U (U = 6.2 eV on W).", "A method without structure_from relaxed the crystal itself. Its time sums all of its runs on this crystal, with any search of magnetic orders. A method with structure_from starts from that ground state, whose runs its time leaves out, and so does one with relaxed_again_from, which then relaxes the crystal by its own method. Runs on elements and free atoms, which many crystals share, are mostly left out too. Machines differ, so like runs' times can differ severalfold. K-points are counted before symmetry."], "measured": [{"quantity": "volume", "value": 13.61, "conditions": "at an unlisted temperature", "source": "Zachariasen and Plettinger, Acta Crystallographica 14, 229, 1961; COD 2310515"}, {"quantity": "a", "value": 14.361, "conditions": "at an unlisted temperature", "source": "Zachariasen and Plettinger, Acta Crystallographica 14, 229, 1961; COD 2310515"}, {"quantity": "c", "value": 9.602, "conditions": "at an unlisted temperature", "source": "Zachariasen and Plettinger, Acta Crystallographica 14, 229, 1961; COD 2310515"}], "calculated": {"learned potentials": [{"method": "PET-MAD (a learned potential that was trained on r²SCAN), at its own relaxed structure and not DFT's", "program": "UPET 0.3.1; MACE 0.3.16; ASE 3.30", "calculation": "a look by learned potentials", "values": {"volume": 13.46}, "minus_measured": {"volume": -0.15}, "vCPU_hours": 0.75, "longest_run": "The learned potentials MACE-MPA-0, PET-MAD, PET-OMat and PET-OMATPES, relaxation in each (56 atoms): 76 s on 4 vCPUs (Intel Xeon)", "time_is_shared_with": ["PET-OMATPES"]}, {"method": "PET-OMATPES (a learned potential that was trained on r²SCAN), at its own relaxed structure and not DFT's", "program": "UPET 0.3.1; MACE 0.3.16; ASE 3.30", "calculation": "a look by learned potentials", "values": {"volume": 13.43}, "minus_measured": {"volume": -0.18}, "vCPU_hours": 0.75, "longest_run": "The learned potentials MACE-MPA-0, PET-MAD, PET-OMat and PET-OMATPES, relaxation in each (56 atoms): 76 s on 4 vCPUs (Intel Xeon)", "time_is_shared_with": ["PET-MAD"]}], "the local density approximation": [{"method": "LDA", "program": "our DFT code", "values": {"volume": 12.71, "a": 14.043, "c": 9.379}, "minus_measured": {"volume": -0.9, "a": -0.318, "c": -0.223}, "volume_above_measured_percent": -6.6, "vCPU_hours": 0.28, "longest_run": "Our DFT code, LDA single point (42 atoms, 3×3×3 k-mesh, spin-polarised): 15 s on 16 vCPUs (AMD EPYC)"}], "GGAs": [{"method": "BLYP", "program": "our DFT code", "values": {"volume": 14.42, "a": 14.654, "c": 9.767}, "minus_measured": {"volume": 0.81, "a": 0.293, "c": 0.165}, "volume_above_measured_percent": 5.9, "vCPU_hours": 0.43, "longest_run": "Our DFT code, BLYP single point with band energies (42 atoms, 3×3×3 k-mesh, bands at 47 k-points): 33 s on 16 vCPUs (AMD EPYC)"}, {"method": "PBE", "program": "VASP 6.6.1", "values": {"volume": 14.14, "a": 14.559, "c": 9.703}, "minus_measured": {"volume": 0.53, "a": 0.198, "c": 0.101}, "volume_above_measured_percent": 3.9}, {"method": "PBE", "program": "our DFT code", "values": {"volume": 14.12, "a": 14.554, "c": 9.698}, "minus_measured": {"volume": 0.51, "a": 0.193, "c": 0.096}, "volume_above_measured_percent": 3.7, "vCPU_hours": 0.31, "longest_run": "Our DFT code, PBE relaxation (42 atoms, 3×3×3 k-mesh, 6 steps): 23 s on 16 vCPUs (AMD EPYC)"}, {"method": "PBEsol", "program": "our DFT code", "values": {"volume": 13.56, "a": 14.358, "c": 9.57}, "minus_measured": {"volume": -0.05, "a": -0.003, "c": -0.032}, "volume_above_measured_percent": -0.4, "vCPU_hours": 0.35, "longest_run": "Our DFT code, PBEsol single point (42 atoms, 80 k-points): 16 s on 16 vCPUs (AMD EPYC)"}, {"method": "PBEsol", "program": "VASP 6.6.1", "values": {"volume": 13.59, "a": 14.368, "c": 9.579}, "minus_measured": {"volume": -0.02, "a": 0.007, "c": -0.023}, "volume_above_measured_percent": -0.1}, {"method": "revPBE", "program": "our DFT code", "values": {"volume": 14.8, "a": 14.78, "c": 9.855}, "minus_measured": {"volume": 1.19, "a": 0.419, "c": 0.253}, "volume_above_measured_percent": 8.7, "vCPU_hours": 0.31, "longest_run": "Our DFT code, revPBE single point (42 atoms, 3×3×3 k-mesh, spin-polarised): 15 s on 16 vCPUs (AMD EPYC)"}, {"method": "RPBE", "program": "our DFT code", "values": {"volume": 14.91, "a": 14.816, "c": 9.881}, "minus_measured": {"volume": 1.3, "a": 0.455, "c": 0.279}, "volume_above_measured_percent": 9.5, "vCPU_hours": 0.31, "longest_run": "Our DFT code, RPBE single point (42 atoms, 3×3×3 k-mesh, spin-polarised): 16 s on 16 vCPUs (AMD EPYC)"}], "GGAs with dispersion forces": [{"method": "BEEF-vdW", "program": "VASP 6.6.1", "values": {"volume": 14.26, "a": 14.594, "c": 9.743}, "minus_measured": {"volume": 0.65, "a": 0.233, "c": 0.141}, "volume_above_measured_percent": 4.8}, {"method": "optB86b-vdW", "program": "VASP 6.6.1", "values": {"volume": 13.69, "a": 14.398, "c": 9.612}, "minus_measured": {"volume": 0.08, "a": 0.037, "c": 0.01}, "volume_above_measured_percent": 0.6}, {"method": "optB88-vdW", "program": "VASP 6.6.1", "values": {"volume": 13.68, "a": 14.391, "c": 9.611}, "minus_measured": {"volume": 0.07, "a": 0.03, "c": 0.009}, "volume_above_measured_percent": 0.5}, {"method": "PBE+D3", "program": "our DFT code", "values": {"volume": 13.55, "a": 14.349, "c": 9.575}, "minus_measured": {"volume": -0.06, "a": -0.012, "c": -0.027}, "volume_above_measured_percent": -0.4, "vCPU_hours": 0.45, "longest_run": "Our DFT code, PBE+D3 single point with band energies (42 atoms, 3×3×3 k-mesh, bands at 48 k-points): 32 s on 16 vCPUs (AMD EPYC)"}, {"method": "rev-vdW-DF2", "program": "VASP 6.6.1", "values": {"volume": 13.74, "a": 14.415, "c": 9.619}, "minus_measured": {"volume": 0.13, "a": 0.054, "c": 0.017}, "volume_above_measured_percent": 0.9}, {"method": "revPBE+D3", "program": "our DFT code", "values": {"volume": 13.62, "a": 14.369, "c": 9.599}, "minus_measured": {"volume": 0.01, "a": 0.008, "c": -0.003}, "volume_above_measured_percent": 0.1, "vCPU_hours": 0.29, "longest_run": "Our DFT code, revPBE+D3 single point with band energies (42 atoms, 3×3×3 k-mesh, bands at 70 k-points): 31 s on 16 vCPUs (AMD EPYC)"}, {"method": "rVV10", "program": "VASP 6.6.1", "values": {"volume": 13.7, "a": 14.401, "c": 9.611}, "minus_measured": {"volume": 0.09, "a": 0.04, "c": 0.009}, "volume_above_measured_percent": 0.7}, {"method": "vdW-DF-cx", "program": "VASP 6.6.1", "values": {"volume": 13.86, "a": 14.454, "c": 9.656}, "minus_measured": {"volume": 0.25, "a": 0.093, "c": 0.054}, "volume_above_measured_percent": 1.9}, {"method": "vdW-DF2", "program": "VASP 6.6.1", "values": {"volume": 14.22, "a": 14.581, "c": 9.729}, "minus_measured": {"volume": 0.61, "a": 0.22, "c": 0.127}, "volume_above_measured_percent": 4.5}, {"method": "vdW-DF3-opt2", "program": "VASP 6.6.1", "values": {"volume": 13.59, "a": 14.362, "c": 9.587}, "minus_measured": {"volume": -0.02, "a": 0.001, "c": -0.015}, "volume_above_measured_percent": -0.1}], "meta-GGAs": [{"method": "LAK", "program": "VASP 6.6.1", "values": {"volume": 13.52, "a": 14.343, "c": 9.558}, "minus_measured": {"volume": -0.09, "a": -0.018, "c": -0.044}, "volume_above_measured_percent": -0.7}, {"method": "MS2", "program": "VASP 6.6.1", "values": {"volume": 13.46, "a": 14.326, "c": 9.541}, "minus_measured": {"volume": -0.15, "a": -0.035, "c": -0.061}, "volume_above_measured_percent": -1.1}, {"method": "r²SCAN", "program": "our DFT code", "values": {"volume": 13.49, "a": 14.336, "c": 9.553}, "minus_measured": {"volume": -0.12, "a": -0.025, "c": -0.049}, "volume_above_measured_percent": -0.9, "vCPU_hours": 0.29, "longest_run": "Our DFT code, r²SCAN single point with band energies (42 atoms, 3×3×3 k-mesh, bands at 48 k-points): 19 s on 16 vCPUs (Intel Xeon)"}, {"method": "r²SCAN", "program": "VASP 6.6.1", "values": {"volume": 13.54, "a": 14.357, "c": 9.558}, "minus_measured": {"volume": -0.07, "a": -0.004, "c": -0.044}, "volume_above_measured_percent": -0.5}, {"method": "r²SCAN", "program": "ABINIT 10.8.3", "values": {"volume": 13.58, "a": 14.365, "c": 9.573}, "minus_measured": {"volume": -0.03, "a": 0.004, "c": -0.029}, "volume_above_measured_percent": -0.2}, {"method": "r²SCAN+D3", "program": "our DFT code", "values": {"volume": 13.25, "a": 14.243, "c": 9.506}, "minus_measured": {"volume": -0.36, "a": -0.118, "c": -0.096}, "volume_above_measured_percent": -2.6, "vCPU_hours": 0.4, "longest_run": "Our DFT code, r²SCAN+D3 single point with band energies (42 atoms, 3×3×3 k-mesh, bands at 48 k-points): 39 s on 16 vCPUs (AMD EPYC)"}, {"method": "r²SCAN+D4", "program": "our DFT code", "values": {"volume": 13.53, "a": 14.338, "c": 9.573}, "minus_measured": {"volume": -0.08, "a": -0.023, "c": -0.029}, "volume_above_measured_percent": -0.6, "vCPU_hours": 0.34, "longest_run": "Our DFT code, r²SCAN+D4 single point (42 atoms, 3×3×3 k-mesh, spin-polarised): 18 s on 16 vCPUs (AMD EPYC)"}, {"method": "r²SCAN+rVV10", "program": "our DFT code", "values": {"volume": 13.26, "a": 14.247, "c": 9.506}, "minus_measured": {"volume": -0.35, "a": -0.114, "c": -0.096}, "volume_above_measured_percent": -2.6, "vCPU_hours": 0.5, "longest_run": "Our DFT code, r²SCAN+rVV10 relaxation (42 atoms, 3×3×3 k-mesh, 5 steps): 21 s on 16 vCPUs (AMD EPYC)"}, {"method": "SCAN", "program": "VASP 6.6.1", "values": {"volume": 13.39, "a": 14.299, "c": 9.53}, "minus_measured": {"volume": -0.22, "a": -0.062, "c": -0.072}, "volume_above_measured_percent": -1.6}], "functionals with a Hubbard U": [{"method": "PBE+U", "program": "our DFT code", "values": {"volume": 14.13, "a": 14.557, "c": 9.698}, "minus_measured": {"volume": 0.52, "a": 0.196, "c": 0.096}, "volume_above_measured_percent": 3.8, "vCPU_hours": 0.45, "longest_run": "Our DFT code, PBE+U single point (42 atoms, 4×4×4 k-mesh): 25 s on 16 vCPUs (Intel Xeon)"}], "hybrid functionals": [{"method": "B3LYP", "program": "our DFT code", "values": {"volume": 13.92, "a": 14.486, "c": 9.65}, "minus_measured": {"volume": 0.31, "a": 0.125, "c": 0.048}, "volume_above_measured_percent": 2.3, "vCPU_hours": 1.0, "longest_run": "Our DFT code, B3LYP relaxation (42 atoms, 2×2×2 k-mesh, 6 steps): 99 s on 16 vCPUs (AMD EPYC)"}, {"method": "HSE06", "program": "our DFT code", "values": {"volume": 13.69, "a": 14.404, "c": 9.598}, "minus_measured": {"volume": 0.08, "a": 0.043, "c": -0.004}, "volume_above_measured_percent": 0.6, "vCPU_hours": 1.1, "longest_run": "Our DFT code, HSE06 single point with band energies (42 atoms, 3×3×3 k-mesh, bands at 2 k-points): 79 s on 16 vCPUs (AMD EPYC)"}, {"method": "HSE06", "program": "VASP 6.6.1", "values": {"volume": 13.69, "a": 14.406, "c": 9.598}, "minus_measured": {"volume": 0.08, "a": 0.045, "c": -0.004}, "volume_above_measured_percent": 0.6}, {"method": "HSE06+D3", "program": "our DFT code", "values": {"volume": 13.08, "a": 14.174, "c": 9.47}, "minus_measured": {"volume": -0.53, "a": -0.187, "c": -0.132}, "volume_above_measured_percent": -3.9, "vCPU_hours": 1.1, "longest_run": "Our DFT code, HSE06 single point with band energies (42 atoms, 3×3×3 k-mesh, bands at 3 k-points): 51 s on 16 vCPUs (AMD EPYC)"}, {"method": "HSEsol", "program": "our DFT code", "values": {"volume": 13.28, "a": 14.259, "c": 9.505}, "minus_measured": {"volume": -0.33, "a": -0.102, "c": -0.097}, "volume_above_measured_percent": -2.4, "vCPU_hours": 2.3, "longest_run": "Our DFT code, HSEsol single point with band energies (42 atoms, 3×3×3 k-mesh, bands at 2 k-points): 4.4 min on 16 vCPUs (AMD EPYC)"}, {"method": "PBE0", "program": "our DFT code", "values": {"volume": 13.67, "a": 14.401, "c": 9.592}, "minus_measured": {"volume": 0.06, "a": 0.04, "c": -0.01}, "volume_above_measured_percent": 0.4, "vCPU_hours": 0.9, "longest_run": "Our DFT code, PBE0 single point with band energies (42 atoms, 3×3×3 k-mesh, bands at 2 k-points): 48 s on 16 vCPUs (AMD EPYC)"}, {"method": "r²SCAN0", "program": "our DFT code", "values": {"volume": 13.28, "a": 14.26, "c": 9.502}, "minus_measured": {"volume": -0.33, "a": -0.101, "c": -0.1}, "volume_above_measured_percent": -2.4, "vCPU_hours": 0.88, "longest_run": "Our DFT code, r²SCAN0 relaxation (42 atoms, 2×2×2 k-mesh, 6 steps): 53 s on 16 vCPUs (AMD EPYC)"}, {"method": "r²SCANh", "program": "our DFT code", "values": {"volume": 13.41, "a": 14.306, "c": 9.533}, "minus_measured": {"volume": -0.2, "a": -0.055, "c": -0.069}, "volume_above_measured_percent": -1.5, "vCPU_hours": 0.73, "longest_run": "Our DFT code, r²SCANh single point with band energies (42 atoms, 3×3×3 k-mesh, bands at 2 k-points): 46 s on 16 vCPUs (AMD EPYC)"}]}, "without_a_value": [{"methods": ["AM05 in VASP"], "why": "It gave no result. The electrons did not reach self-consistency."}, {"methods": ["revTPSS in VASP"], "why": "Our set-up doesn't run it."}, {"methods": ["r²SCAN-L in VASP"], "why": "Our set-up doesn't run it."}, {"methods": ["OFR2 in VASP"], "why": "Our set-up doesn't run it."}]}